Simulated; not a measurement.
{"formula": "Al", "space_group": "Fm-3m", "property": "stiffness", "units": {"bulk modulus": "GPa", "isotropic shear modulus": "GPa", "elastic constant C₁₁": "GPa", "elastic constant C₁₂": "GPa", "elastic constant C₄₄": "GPa", "hardness": "GPa"}, "notes": ["Crystals usually soften as they warm, so a modulus that is measured at room temperature tends to lie below the true one at 0 K.", "A hardness depends on the load, and on the sample's defects and grain size.", "The starting structure is a measured one from the Crystallography Open Database, with 1 atom in the primitive cell.", "A method without structure_from relaxed the crystal itself. Its time sums all of its runs on this crystal, with any search of magnetic orders. A method with structure_from starts from that ground state, whose runs its time leaves out, and so does one with relaxed_again_from, which then relaxes the crystal by its own method. Runs on elements and free atoms, which many crystals share, are mostly left out too. Machines differ, so like runs' times can differ severalfold. K-points are counted before symmetry."], "caution": "Some of these results are doubtful; see the notes after them.", "measured": [{"quantity": "bulk modulus", "value": 75.9, "conditions": "from the elastic constants", "source": "assessed by Ledbetter, International Journal of Thermophysics, 1991"}, {"quantity": "isotropic shear modulus", "value": 26.1, "source": "quoted by Zhang et al., arXiv:cond-mat/0406609, 2004"}, {"quantity": "isotropic Poisson's ratio", "value": 0.34, "source": "quoted by Darmaev et al., Physics of the Solid State, 2022"}, {"quantity": "elastic constant C₁₁", "value": 106.8, "conditions": "at room temperature, on a single crystal", "source": "quoted by Yousefpour and Bhattacharya, arXiv:2612.09144, 2026"}, {"quantity": "elastic constant C₁₂", "value": 60.4, "conditions": "at room temperature, on a single crystal", "source": "quoted by Yousefpour and Bhattacharya, arXiv:2612.09144, 2026"}, {"quantity": "elastic constant C₄₄", "value": 28.3, "conditions": "at room temperature, on a single crystal", "source": "quoted by Yousefpour and Bhattacharya, arXiv:2612.09144, 2026"}, {"quantity": "hardness", "value": 0.164, "conditions": "a Vickers hardness", "source": "quoted by Temesi et al., Materials, 2024"}], "calculated": {"learned potentials": [{"method": "PET-MAD, Reuss's bound at 300 K, on a structure that the potential relaxed and DFT didn't", "program": "the learned potential PET-MAD", "relaxed_again_from": "r²SCAN", "calculation": "quasi-harmonic phonons in a learned potential", "values": {"bulk modulus": 77.8}, "details": {"bulk modulus": "and 84.1 at 0 K without vibrations"}, "minus_measured": {"bulk modulus": 1.9}, "vCPU_hours": 0.052, "longest_run": "The learned potential PET-MAD, relaxation, and quasi-harmonic phonons in supercells (1-atom unit cell): 34 s on 4 vCPUs (AMD EPYC)"}, {"method": "PET-OMAD, Reuss's bound at 300 K, on a structure that the potential relaxed and DFT didn't", "program": "the learned potential PET-OMAD", "relaxed_again_from": "r²SCAN", "calculation": "quasi-harmonic phonons in a learned potential", "values": {"bulk modulus": 72.6}, "details": {"bulk modulus": "and 77.6 at 0 K without vibrations"}, "minus_measured": {"bulk modulus": -3.3}, "vCPU_hours": 0.041, "longest_run": "The learned potential PET-OMAD, relaxation, and quasi-harmonic phonons in supercells (1-atom unit cell): 26 s on 4 vCPUs (AMD EPYC)"}, {"method": "PET-OMat, Reuss's bound at 300 K, on a structure that the potential relaxed and DFT didn't", "program": "the learned potential PET-OMat", "relaxed_again_from": "r²SCAN", "calculation": "quasi-harmonic phonons in a learned potential", "values": {"bulk modulus": 65.1}, "details": {"bulk modulus": "and 75.3 at 0 K without vibrations"}, "minus_measured": {"bulk modulus": -10.8}, "vCPU_hours": 0.037, "longest_run": "The learned potential PET-OMat, relaxation, and quasi-harmonic phonons in supercells (1-atom unit cell): 23 s on 4 vCPUs (AMD EPYC)"}], "the local density approximation": [{"method": "LDA", "program": "our DFT code", "structure_from": "LDA", "calculation": "small strains", "values": {"bulk modulus": 85.4, "isotropic shear modulus": 33.5, "isotropic Poisson's ratio": 0.327, "elastic constant C₁₁": 124, "elastic constant C₁₂": 65.9, "elastic constant C₄₄": 36.6}, "minus_measured": {"bulk modulus": 9.5, "isotropic shear modulus": 7.4, "isotropic Poisson's ratio": -0.013, "elastic constant C₁₁": 17, "elastic constant C₁₂": 5.5, "elastic constant C₄₄": 8.3}, "vCPU_hours": 0.0089, "longest_run": "Our DFT code, LDA relaxation in a fixed cell for the elastic constants (1 atom, 29×29×29 k-mesh, 1 step): 4 s on 4 vCPUs (AMD EPYC)"}], "GGAs": [{"method": "AM05", "program": "VASP 6.6.1", "structure_from": "AM05", "calculation": "small strains", "values": {"bulk modulus": 87.4, "isotropic shear modulus": 37.0, "isotropic Poisson's ratio": 0.314, "elastic constant C₁₁": 128, "elastic constant C₁₂": 67.4, "elastic constant C₄₄": 42.6}, "minus_measured": {"bulk modulus": 11.5, "isotropic shear modulus": 10.9, "isotropic Poisson's ratio": -0.026, "elastic constant C₁₁": 21, "elastic constant C₁₂": 7.0, "elastic constant C₄₄": 14.3}}, {"method": "BLYP", "program": "our DFT code", "structure_from": "BLYP", "calculation": "small strains", "values": {"bulk modulus": 54.8, "isotropic shear modulus": 12.0, "isotropic Poisson's ratio": 0.398, "elastic constant C₁₁": 74.9, "elastic constant C₁₂": 44.7, "elastic constant C₄₄": 10.3}, "minus_measured": {"bulk modulus": -21.1, "isotropic shear modulus": -14.1, "isotropic Poisson's ratio": 0.058, "elastic constant C₁₁": -31.9, "elastic constant C₁₂": -15.7, "elastic constant C₄₄": -18.0}, "vCPU_hours": 0.0089, "longest_run": "Our DFT code, BLYP relaxation in a fixed cell for the elastic constants (1 atom, 28×28×28 k-mesh, 1 step): 4 s on 4 vCPUs (AMD EPYC)"}, {"method": "PBE", "program": "our DFT code", "structure_from": "PBE", "calculation": "small strains", "values": {"bulk modulus": 78.5, "isotropic shear modulus": 29.9, "isotropic Poisson's ratio": 0.331, "elastic constant C₁₁": 113, "elastic constant C₁₂": 61.3, "elastic constant C₄₄": 33.0}, "minus_measured": {"bulk modulus": 2.6, "isotropic shear modulus": 3.8, "isotropic Poisson's ratio": -0.009, "elastic constant C₁₁": 6, "elastic constant C₁₂": 0.9, "elastic constant C₄₄": 4.7}, "vCPU_hours": 0.03, "longest_run": "Our DFT code, PBE relaxation in a fixed cell for the elastic constants (1 atom, 29×29×29 k-mesh, 1 step): 14 s on 4 vCPUs (AMD EPYC)"}, {"method": "PBEsol", "program": "our DFT code", "structure_from": "PBEsol", "calculation": "small strains", "values": {"bulk modulus": 83.2, "isotropic shear modulus": 33.1, "isotropic Poisson's ratio": 0.324, "elastic constant C₁₁": 121, "elastic constant C₁₂": 64.5, "elastic constant C₄₄": 36.9}, "minus_measured": {"bulk modulus": 7.3, "isotropic shear modulus": 7.0, "isotropic Poisson's ratio": -0.016, "elastic constant C₁₁": 14, "elastic constant C₁₂": 4.1, "elastic constant C₄₄": 8.6}, "vCPU_hours": 0.011, "longest_run": "Our DFT code, PBEsol relaxation in a fixed cell for the elastic constants (1 atom, 29×29×29 k-mesh, 1 step): 5 s on 4 vCPUs (AMD EPYC)"}, {"method": "PBEsol, Reuss's bound at 300 K, on the crystal relaxed again in that", "program": "Our DFT code; the learned potential PET-OMAD; the learned potential PET-MAD; the learned potential PET-OMat", "relaxed_again_from": "r²SCAN", "calculation": "quasi-harmonic phonons", "notes": ["Learned potentials only chose its wavevectors and screened its stability."], "values": {"bulk modulus": 75.3}, "details": {"bulk modulus": "and 82.0 at 0 K without vibrations"}, "minus_measured": {"bulk modulus": -0.6}, "vCPU_hours": 0.13, "longest_run": "Our DFT code, PBEsol single point (6 atoms, 288 k-points): 5 s on 4 vCPUs (AMD EPYC)"}, {"method": "revPBE", "program": "our DFT code", "structure_from": "revPBE", "calculation": "small strains", "values": {"bulk modulus": 76.6, "isotropic shear modulus": 29.3, "isotropic Poisson's ratio": 0.33, "elastic constant C₁₁": 110, "elastic constant C₁₂": 59.8, "elastic constant C₄₄": 32.5}, "minus_measured": {"bulk modulus": 0.7, "isotropic shear modulus": 3.2, "isotropic Poisson's ratio": -0.01, "elastic constant C₁₁": 3, "elastic constant C₁₂": -0.6, "elastic constant C₄₄": 4.2}, "vCPU_hours": 0.0089, "longest_run": "Our DFT code, revPBE relaxation in a fixed cell for the elastic constants (1 atom, 28×28×28 k-mesh, 1 step): 4 s on 4 vCPUs (AMD EPYC)"}, {"method": "RPBE", "program": "our DFT code", "structure_from": "RPBE", "calculation": "small strains", "values": {"bulk modulus": 76.1, "isotropic shear modulus": 29.1, "isotropic Poisson's ratio": 0.33, "elastic constant C₁₁": 110, "elastic constant C₁₂": 59.4, "elastic constant C₄₄": 32.2}, "minus_measured": {"bulk modulus": 0.2, "isotropic shear modulus": 3.0, "isotropic Poisson's ratio": -0.01, "elastic constant C₁₁": 3, "elastic constant C₁₂": -1.0, "elastic constant C₄₄": 3.9}, "vCPU_hours": 0.0089, "longest_run": "Our DFT code, RPBE relaxation in a fixed cell for the elastic constants (1 atom, 28×28×28 k-mesh, 1 step): 4 s on 4 vCPUs (AMD EPYC)"}], "GGAs with dispersion forces": [{"method": "BEEF-vdW", "program": "VASP 6.6.1", "structure_from": "BEEF-vdW", "calculation": "small strains", "values": {"bulk modulus": 83.4, "isotropic shear modulus": 33.8, "isotropic Poisson's ratio": 0.321, "elastic constant C₁₁": 123, "elastic constant C₁₂": 63.8, "elastic constant C₄₄": 37.1}, "minus_measured": {"bulk modulus": 7.5, "isotropic shear modulus": 7.7, "isotropic Poisson's ratio": -0.019, "elastic constant C₁₁": 16, "elastic constant C₁₂": 3.4, "elastic constant C₄₄": 8.8}}, {"method": "optB86b-vdW", "program": "VASP 6.6.1", "structure_from": "optB86b-vdW", "calculation": "small strains", "values": {"bulk modulus": 77.9, "isotropic shear modulus": 29.2, "isotropic Poisson's ratio": 0.334, "elastic constant C₁₁": 113, "elastic constant C₁₂": 60.5, "elastic constant C₄₄": 31.3}, "minus_measured": {"bulk modulus": 2.0, "isotropic shear modulus": 3.1, "isotropic Poisson's ratio": -0.006, "elastic constant C₁₁": 6, "elastic constant C₁₂": 0.1, "elastic constant C₄₄": 3.0}}, {"method": "optB88-vdW", "program": "VASP 6.6.1", "structure_from": "optB88-vdW", "calculation": "small strains", "values": {"bulk modulus": 69.8, "isotropic shear modulus": 22.5, "isotropic Poisson's ratio": 0.355, "elastic constant C₁₁": 98.7, "elastic constant C₁₂": 55.3, "elastic constant C₄₄": 23.0}, "minus_measured": {"bulk modulus": -6.1, "isotropic shear modulus": -3.6, "isotropic Poisson's ratio": 0.015, "elastic constant C₁₁": -8.1, "elastic constant C₁₂": -5.1, "elastic constant C₄₄": -5.3}}, {"method": "PBE+D3", "program": "our DFT code", "structure_from": "PBE+D3", "calculation": "small strains", "values": {"bulk modulus": 88.3, "isotropic shear modulus": 38.1, "isotropic Poisson's ratio": 0.311, "elastic constant C₁₁": 132, "elastic constant C₁₂": 66.6, "elastic constant C₄₄": 42.4}, "minus_measured": {"bulk modulus": 12.4, "isotropic shear modulus": 12.0, "isotropic Poisson's ratio": -0.029, "elastic constant C₁₁": 25, "elastic constant C₁₂": 6.2, "elastic constant C₄₄": 14.1}, "vCPU_hours": 0.028, "longest_run": "Our DFT code, PBE+D3 relaxation in a fixed cell for the elastic constants (1 atom, 29×29×29 k-mesh, 1 step): 13 s on 4 vCPUs (AMD EPYC)"}, {"method": "rev-vdW-DF2", "program": "VASP 6.6.1", "structure_from": "rev-vdW-DF2", "calculation": "small strains", "values": {"bulk modulus": 76.2, "isotropic shear modulus": 28.0, "isotropic Poisson's ratio": 0.336, "elastic constant C₁₁": 110, "elastic constant C₁₂": 59.4, "elastic constant C₄₄": 30.0}, "minus_measured": {"bulk modulus": 0.3, "isotropic shear modulus": 1.9, "isotropic Poisson's ratio": -0.004, "elastic constant C₁₁": 3, "elastic constant C₁₂": -1.0, "elastic constant C₄₄": 1.7}}, {"method": "revPBE+D3", "program": "our DFT code", "structure_from": "revPBE+D3", "calculation": "small strains", "values": {"bulk modulus": 94.7, "isotropic shear modulus": 45.1, "isotropic Poisson's ratio": 0.294, "elastic constant C₁₁": 146, "elastic constant C₁₂": 69.1, "elastic constant C₄₄": 50.3}, "minus_measured": {"bulk modulus": 18.8, "isotropic shear modulus": 19.0, "isotropic Poisson's ratio": -0.046, "elastic constant C₁₁": 39, "elastic constant C₁₂": 8.7, "elastic constant C₄₄": 22.0}, "vCPU_hours": 0.011, "longest_run": "Our DFT code, revPBE+D3 relaxation in a fixed cell for the elastic constants (1 atom, 29×29×29 k-mesh, 1 step): 5 s on 4 vCPUs (AMD EPYC)"}, {"method": "rVV10", "program": "VASP 6.6.1", "structure_from": "rVV10", "calculation": "small strains", "values": {"bulk modulus": 79.1, "isotropic shear modulus": 32.0, "isotropic Poisson's ratio": 0.322, "elastic constant C₁₁": 114, "elastic constant C₁₂": 61.8, "elastic constant C₄₄": 37.0}, "minus_measured": {"bulk modulus": 3.2, "isotropic shear modulus": 5.9, "isotropic Poisson's ratio": -0.018, "elastic constant C₁₁": 7, "elastic constant C₁₂": 1.4, "elastic constant C₄₄": 8.7}}, {"method": "vdW-DF-cx", "program": "VASP 6.6.1", "structure_from": "vdW-DF-cx", "calculation": "small strains", "values": {"bulk modulus": 80.7, "isotropic shear modulus": 31.6, "isotropic Poisson's ratio": 0.327, "elastic constant C₁₁": 118, "elastic constant C₁₂": 62.1, "elastic constant C₄₄": 34.4}, "minus_measured": {"bulk modulus": 4.8, "isotropic shear modulus": 5.5, "isotropic Poisson's ratio": -0.013, "elastic constant C₁₁": 11, "elastic constant C₁₂": 1.7, "elastic constant C₄₄": 6.1}}, {"method": "vdW-DF2", "program": "VASP 6.6.1", "structure_from": "vdW-DF2", "calculation": "small strains", "values": {"bulk modulus": 59.6, "isotropic shear modulus": 19.4, "isotropic Poisson's ratio": 0.353, "elastic constant C₁₁": 84.2, "elastic constant C₁₂": 47.3, "elastic constant C₄₄": 20.0}, "minus_measured": {"bulk modulus": -16.3, "isotropic shear modulus": -6.7, "isotropic Poisson's ratio": 0.013, "elastic constant C₁₁": -22.6, "elastic constant C₁₂": -13.1, "elastic constant C₄₄": -8.3}}, {"method": "vdW-DF3-opt2", "program": "VASP 6.6.1", "structure_from": "vdW-DF3-opt2", "calculation": "small strains", "values": {"bulk modulus": 76.7, "isotropic shear modulus": 28.3, "isotropic Poisson's ratio": 0.336, "elastic constant C₁₁": 111, "elastic constant C₁₂": 59.8, "elastic constant C₄₄": 30.4}, "minus_measured": {"bulk modulus": 0.8, "isotropic shear modulus": 2.2, "isotropic Poisson's ratio": -0.004, "elastic constant C₁₁": 4, "elastic constant C₁₂": -0.6, "elastic constant C₄₄": 2.1}}], "meta-GGAs": [{"method": "LAK", "program": "VASP 6.6.1", "structure_from": "LAK", "calculation": "small strains", "values": {"bulk modulus": 97.2, "isotropic shear modulus": 47.3, "isotropic Poisson's ratio": 0.291, "elastic constant C₁₁": 153, "elastic constant C₁₂": 69.2, "elastic constant C₄₄": 51.1}, "minus_measured": {"bulk modulus": 21.3, "isotropic shear modulus": 21.2, "isotropic Poisson's ratio": -0.049, "elastic constant C₁₁": 46, "elastic constant C₁₂": 8.8, "elastic constant C₄₄": 22.8}}, {"method": "MS2", "program": "VASP 6.6.1", "structure_from": "MS2", "calculation": "small strains", "values": {"bulk modulus": 82.6, "isotropic shear modulus": 29.0, "isotropic Poisson's ratio": 0.343, "elastic constant C₁₁": 118, "elastic constant C₁₂": 65.0, "elastic constant C₄₄": 30.9}, "minus_measured": {"bulk modulus": 6.7, "isotropic shear modulus": 2.9, "isotropic Poisson's ratio": 0.003, "elastic constant C₁₁": 11, "elastic constant C₁₂": 4.6, "elastic constant C₄₄": 2.6}}, {"method": "OFR2", "program": "VASP 6.6.1", "structure_from": "OFR2", "calculation": "small strains", "values": {"bulk modulus": 89.8, "isotropic shear modulus": 40.7, "isotropic Poisson's ratio": 0.303, "elastic constant C₁₁": 137, "elastic constant C₁₂": 66.2, "elastic constant C₄₄": 44.6}, "minus_measured": {"bulk modulus": 13.9, "isotropic shear modulus": 14.6, "isotropic Poisson's ratio": -0.037, "elastic constant C₁₁": 30, "elastic constant C₁₂": 5.8, "elastic constant C₄₄": 16.3}}, {"method": "revTPSS", "program": "VASP 6.6.1", "structure_from": "revTPSS", "calculation": "small strains", "values": {"bulk modulus": 87.4, "isotropic shear modulus": 36.5, "isotropic Poisson's ratio": 0.316, "elastic constant C₁₁": 128, "elastic constant C₁₂": 66.9, "elastic constant C₄₄": 41.0}, "minus_measured": {"bulk modulus": 11.5, "isotropic shear modulus": 10.4, "isotropic Poisson's ratio": -0.024, "elastic constant C₁₁": 21, "elastic constant C₁₂": 6.5, "elastic constant C₄₄": 12.7}}, {"method": "r²SCAN", "program": "our DFT code", "structure_from": "r²SCAN", "calculation": "small strains", "values": {"bulk modulus": 93.5, "isotropic shear modulus": 43.4, "isotropic Poisson's ratio": 0.299, "elastic constant C₁₁": 144, "elastic constant C₁₂": 68.1, "elastic constant C₄₄": 47.4}, "minus_measured": {"bulk modulus": 17.6, "isotropic shear modulus": 17.3, "isotropic Poisson's ratio": -0.041, "elastic constant C₁₁": 37, "elastic constant C₁₂": 7.7, "elastic constant C₄₄": 19.1}, "vCPU_hours": 0.062, "longest_run": "Our DFT code, r²SCAN relaxation in a fixed cell for the elastic constants (1 atom, 29×29×29 k-mesh, 1 step): 9 s on 16 vCPUs (AMD EPYC)"}, {"method": "r²SCAN", "program": "VASP 6.6.1", "structure_from": "r²SCAN", "calculation": "small strains", "values": {"bulk modulus": 94.3, "isotropic shear modulus": 44.1, "isotropic Poisson's ratio": 0.297, "elastic constant C₁₁": 146, "elastic constant C₁₂": 68.5, "elastic constant C₄₄": 48.2}, "minus_measured": {"bulk modulus": 18.4, "isotropic shear modulus": 18.0, "isotropic Poisson's ratio": -0.043, "elastic constant C₁₁": 39, "elastic constant C₁₂": 8.1, "elastic constant C₄₄": 19.9}}, {"method": "r²SCAN+D3", "program": "our DFT code", "structure_from": "r²SCAN+D3", "calculation": "small strains", "values": {"bulk modulus": 98.1, "isotropic shear modulus": 47.6, "isotropic Poisson's ratio": 0.291, "elastic constant C₁₁": 153, "elastic constant C₁₂": 70.5, "elastic constant C₄₄": 52.4}, "minus_measured": {"bulk modulus": 22.2, "isotropic shear modulus": 21.5, "isotropic Poisson's ratio": -0.049, "elastic constant C₁₁": 46, "elastic constant C₁₂": 10.1, "elastic constant C₄₄": 24.1}, "vCPU_hours": 0.04, "longest_run": "Our DFT code, r²SCAN+D3 relaxation in a fixed cell for the elastic constants (1 atom, 29×29×29 k-mesh, 1 step): 5 s on 16 vCPUs (AMD EPYC)"}, {"method": "r²SCAN+D4", "program": "our DFT code", "structure_from": "r²SCAN+D4", "calculation": "small strains", "values": {"bulk modulus": 96.9, "isotropic shear modulus": 46.2, "isotropic Poisson's ratio": 0.294, "elastic constant C₁₁": 150, "elastic constant C₁₂": 70.1, "elastic constant C₄₄": 50.7}, "minus_measured": {"bulk modulus": 21.0, "isotropic shear modulus": 20.1, "isotropic Poisson's ratio": -0.046, "elastic constant C₁₁": 43, "elastic constant C₁₂": 9.7, "elastic constant C₄₄": 22.4}, "vCPU_hours": 0.064, "longest_run": "Our DFT code, r²SCAN+D4 relaxation in a fixed cell for the elastic constants (1 atom, 29×29×29 k-mesh, 1 step): 9 s on 4 vCPUs (Intel Xeon)"}, {"method": "r²SCAN+rVV10", "program": "our DFT code", "structure_from": "r²SCAN+rVV10", "calculation": "small strains", "values": {"bulk modulus": 94.5, "isotropic shear modulus": 44.3, "isotropic Poisson's ratio": 0.297, "elastic constant C₁₁": 146, "elastic constant C₁₂": 68.7, "elastic constant C₄₄": 48.5}, "minus_measured": {"bulk modulus": 18.6, "isotropic shear modulus": 18.2, "isotropic Poisson's ratio": -0.043, "elastic constant C₁₁": 39, "elastic constant C₁₂": 8.3, "elastic constant C₄₄": 20.2}, "vCPU_hours": 0.076, "longest_run": "Our DFT code, r²SCAN+rVV10 relaxation in a fixed cell for the elastic constants (1 atom, 29×29×29 k-mesh, 1 step): 10 s on 16 vCPUs (AMD EPYC)"}, {"method": "r²SCAN, Reuss's bound at 300 K", "program": "Our DFT code; the learned potential PET-OMAD; the learned potential PET-MAD; the learned potential PET-OMat", "structure_from": "r²SCAN", "calculation": "quasi-harmonic phonons", "notes": ["Learned potentials only chose its wavevectors and screened its stability."], "values": {"bulk modulus": 85.9}, "details": {"bulk modulus": "and 92.4 at 0 K without vibrations"}, "minus_measured": {"bulk modulus": 10.0}, "vCPU_hours": 0.3, "longest_run": "Our DFT code, r²SCAN single point (6 atoms, 288 k-points): 24 s on 4 vCPUs (Intel Xeon)"}, {"method": "SCAN", "program": "VASP 6.6.1", "structure_from": "SCAN", "calculation": "small strains", "values": {"bulk modulus": 80.4, "isotropic shear modulus": 22.3, "isotropic Poisson's ratio": 0.373, "elastic constant C₁₁": 111, "elastic constant C₁₂": 65.2, "elastic constant C₄₄": 21.9}, "minus_measured": {"bulk modulus": 4.5, "isotropic shear modulus": -3.8, "isotropic Poisson's ratio": 0.033, "elastic constant C₁₁": 4, "elastic constant C₁₂": 4.8, "elastic constant C₄₄": -6.4}}], "hybrid functionals": [{"method": "B3LYP", "program": "our DFT code", "structure_from": "B3LYP", "calculation": "small strains in a hybrid", "caution": "Some of these results are doubtful; see the notes after them.", "values": {"bulk modulus": 67.7}, "minus_measured": {"bulk modulus": -8.2}, "vCPU_hours": 0.57, "longest_run": "Our DFT code, B3LYP single point for the elastic constants (1 atom, 16×16×16 k-mesh): 60 s on 16 vCPUs (Intel Xeon)", "notes_on_the_results": {"notes": ["The stiffness against some strain depends too strongly on the k-mesh.", "With 4,096 k-points on the coarse mesh in place of 2,744, the bulk and shear moduli are 68.2 and 19.0 GPa, and single strains' stiffnesses move by up to 105%."]}}, {"method": "PBE0", "program": "our DFT code", "structure_from": "PBE0", "calculation": "small strains in a hybrid", "notes": ["Our DFT code strained the relaxed crystal in PBE0. Its stresses are corrected for a coarse k-mesh by runs of r²SCAN.", "With unscreened exchange a metal's shear constants may be further off."], "caution": "Some of these results are doubtful; see the notes after them.", "values": {"bulk modulus": 84.1, "isotropic shear modulus": 33.7, "isotropic Poisson's ratio": 0.323, "elastic constant C₁₁": 135, "elastic constant C₁₂": 58.9, "elastic constant C₄₄": 31.2}, "minus_measured": {"bulk modulus": 8.2, "isotropic shear modulus": 7.6, "isotropic Poisson's ratio": -0.017, "elastic constant C₁₁": 28, "elastic constant C₁₂": -1.5, "elastic constant C₄₄": 2.9}, "vCPU_hours": 0.4, "longest_run": "Our DFT code, PBE0 single point for the elastic constants (1 atom, 16×16×16 k-mesh): 24 s on 16 vCPUs (AMD EPYC)", "notes_on_the_results": {"notes": ["With 4,096 k-points on the coarse mesh in place of 2,744, the bulk and shear moduli are 86.8 and 38.3 GPa, and single strains' stiffnesses move by up to 25%."]}}, {"method": "r²SCAN0", "program": "our DFT code", "structure_from": "r²SCAN0", "calculation": "small strains in a hybrid", "notes": ["Our DFT code strained the relaxed crystal in r²SCAN0. Its stresses are corrected for a coarse k-mesh by runs of r²SCAN.", "With unscreened exchange a metal's shear constants may be further off."], "caution": "Some of these results are doubtful; see the notes after them.", "values": {"bulk modulus": 95.4, "isotropic shear modulus": 47.3, "isotropic Poisson's ratio": 0.287, "elastic constant C₁₁": 162, "elastic constant C₁₂": 61.9, "elastic constant C₄₄": 45.5}, "minus_measured": {"bulk modulus": 19.5, "isotropic shear modulus": 21.2, "isotropic Poisson's ratio": -0.053, "elastic constant C₁₁": 55, "elastic constant C₁₂": 1.5, "elastic constant C₄₄": 17.2}, "vCPU_hours": 0.64, "longest_run": "Our DFT code, r²SCAN0 relaxation in a fixed cell for the elastic constants (1 atom, 14×14×14 k-mesh, 1 step): 45 s on 16 vCPUs (AMD EPYC)", "notes_on_the_results": {"notes": ["With 4,096 k-points on the coarse mesh in place of 2,744, the bulk and shear moduli are 96.5 and 49.2 GPa, and single strains' stiffnesses move by up to 8%."]}}, {"method": "r²SCANh", "program": "our DFT code", "structure_from": "r²SCANh", "calculation": "small strains in a hybrid", "notes": ["Our DFT code strained the relaxed crystal in r²SCANh. Its stresses are corrected for a coarse k-mesh by runs of r²SCAN.", "With unscreened exchange a metal's shear constants may be further off."], "caution": "Some of these results are doubtful; see the notes after them.", "values": {"bulk modulus": 95.4, "isotropic shear modulus": 45.4, "isotropic Poisson's ratio": 0.294, "elastic constant C₁₁": 153, "elastic constant C₁₂": 66.5, "elastic constant C₄₄": 46.9}, "minus_measured": {"bulk modulus": 19.5, "isotropic shear modulus": 19.3, "isotropic Poisson's ratio": -0.046, "elastic constant C₁₁": 46, "elastic constant C₁₂": 6.1, "elastic constant C₄₄": 18.6}, "vCPU_hours": 0.69, "longest_run": "Our DFT code, r²SCANh single point for the elastic constants (1 atom, 16×16×16 k-mesh): 51 s on 16 vCPUs (AMD EPYC)", "notes_on_the_results": {"notes": ["With 4,096 k-points on the coarse mesh in place of 2,744, the bulk and shear moduli are 95.9 and 46.8 GPa, and single strains' stiffnesses move by up to 6%."]}}], "the RPA": [{"method": "RPA", "program": "our DFT code", "structure_from": "r²SCAN", "calculation": "the RPA on the bulk modulus", "uncertainty_of_the_calculation": {"bulk modulus": 4.0}, "values": {"bulk modulus": 85.2}, "minus_measured": {"bulk modulus": 9.3}, "vCPU_hours": 5.6, "longest_run": "Our DFT code, RPA@r²SCAN total energy at reduced cutoffs with its ground state (1 atom, 8×8×8 k-mesh, 44 empty bands, 200 eV response cutoff): 8.4 min on 16 vCPUs (AMD EPYC)"}]}, "without_a_value": [{"methods": ["AFQMC on the volume, on r²SCAN in our DFT code"], "why": "Our set-up doesn't run it: As it's set up here, AFQMC walks closed shells at one k-point, so it takes only an insulator without moments, and this crystal isn't one."}], "notes_on_the_results": {"notes_on_several_methods": [{"methods": ["HSE06", "HSE06+D3", "HSEsol", "PBE0", "r²SCAN0", "r²SCANh"], "note": "r²SCAN has next to no gap there, so that correction is rough."}]}}